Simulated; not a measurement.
{"formula": "DyNiSb", "space_group": "F-43m", "property": "magnetic order and moments", "units": {}, "notes": ["A real order can be non-collinear, or repeat over a longer distance than any of the few arrangements that are calculated.", "A calculated order is given here only by its sort, so an antiferromagnetic one may have another pattern than the measured one.", "The measured volume is a single paper's, mostly at room temperature, and other papers' can differ from it by 1 or 2%.", "The starting structure is a measured one from the Crystallography Open Database, with 3 atoms in the primitive cell.", "Our PAW files hold the 4f electrons of Dy in the core, as those of a trivalent ion, so its 4f moments and levels are left out unless a method treats that shell by name.", "The ground states with a U are in PBE+U (U = 6.2 eV on Ni).", "A method without structure_from relaxed the crystal itself. Its time sums all of its runs on this crystal, with any search of magnetic orders. A method with structure_from starts from that ground state, whose runs its time leaves out, and so does one with relaxed_again_from, which then relaxes the crystal by its own method. Runs on elements and free atoms, which many crystals share, are mostly left out too. Machines differ, so like runs' times can differ severalfold. K-points are counted before symmetry."], "measured": [{"quantity": "magnetic order of Dy", "value": "antiferromagnetic", "conditions": "of the Dy moments, with k = (1/2, 1/2, 1/2), by neutron diffraction, on a polycrystal, at low temperature", "source": "quoted by Agarwal et al., arXiv:2603.07702, 2026", "remark": "The calculation holds the 4f electrons of Dy in the core, and so leaves out their moments."}], "calculated": {"the local density approximation": [{"method": "LDA, among collinear orders", "program": "our DFT code", "values": {"magnetic order of Dy": "none"}, "volume_above_measured_percent": -5.5, "vCPU_hours": 0.02, "longest_run": "Our DFT code, LDA relaxation (3 atoms, 7×7×7 k-mesh, 5 steps): 4 s on 4 vCPUs (AMD EPYC)"}], "GGAs": [{"method": "AM05, among collinear orders", "program": "VASP 6.6.1", "values": {"magnetic order of Dy": "none"}, "volume_above_measured_percent": -2.6}, {"method": "BLYP, among collinear orders", "program": "our DFT code", "values": {"magnetic order of Dy": "none"}, "volume_above_measured_percent": 7.8, "vCPU_hours": 0.026, "longest_run": "Our DFT code, BLYP relaxation (3 atoms, 7×7×7 k-mesh, 6 steps): 5 s on 4 vCPUs (AMD EPYC)"}, {"method": "PBE, among collinear orders", "program": "VASP 6.6.1", "values": {"magnetic order of Dy": "none"}, "volume_above_measured_percent": 2.2}, {"method": "PBE, among collinear orders", "program": "our DFT code", "values": {"magnetic order of Dy": "none"}, "volume_above_measured_percent": 2.2, "vCPU_hours": 0.02, "longest_run": "Our DFT code, PBE single point (3 atoms, 5×5×5 k-mesh, spin-polarised): 4 s on 4 vCPUs (Intel Xeon)"}, {"method": "PBEsol, among collinear orders", "program": "our DFT code", "values": {"magnetic order of Dy": "none"}, "volume_above_measured_percent": -2.5, "vCPU_hours": 0.019, "longest_run": "Our DFT code, PBEsol single point (3 atoms, 5×5×5 k-mesh, spin-polarised): 4 s on 4 vCPUs (Intel Xeon)"}, {"method": "PBEsol, among collinear orders", "program": "VASP 6.6.1", "values": {"magnetic order of Dy": "none"}, "volume_above_measured_percent": -2.4}, {"method": "revPBE, among collinear orders", "program": "our DFT code", "values": {"magnetic order of Dy": "none"}, "volume_above_measured_percent": 4.3, "vCPU_hours": 0.02, "longest_run": "Our DFT code, revPBE single point (3 atoms, 5×5×5 k-mesh, spin-polarised): 4 s on 4 vCPUs (Intel Xeon)"}, {"method": "RPBE, among collinear orders", "program": "our DFT code", "values": {"magnetic order of Dy": "none"}, "volume_above_measured_percent": 5.1, "vCPU_hours": 0.022, "longest_run": "Our DFT code, RPBE single point (3 atoms, 5×5×5 k-mesh, spin-polarised): 4 s on 4 vCPUs (Intel Xeon)"}], "GGAs with dispersion forces": [{"method": "BEEF-vdW, among collinear orders", "program": "VASP 6.6.1", "values": {"magnetic order of Dy": "none"}, "volume_above_measured_percent": 3.6}, {"method": "optB86b-vdW, among collinear orders", "program": "VASP 6.6.1", "values": {"magnetic order of Dy": "none"}, "volume_above_measured_percent": -0.2}, {"method": "optB88-vdW, among collinear orders", "program": "VASP 6.6.1", "values": {"magnetic order of Dy": "none"}, "volume_above_measured_percent": 1.5}, {"method": "PBE+D3, among collinear orders", "program": "our DFT code", "values": {"magnetic order of Dy": "none"}, "volume_above_measured_percent": -1.8, "vCPU_hours": 0.022, "longest_run": "Our DFT code, PBE+D3 single point (3 atoms, 5×5×5 k-mesh, spin-polarised): 4 s on 4 vCPUs (Intel Xeon)"}, {"method": "rev-vdW-DF2, among collinear orders", "program": "VASP 6.6.1", "values": {"magnetic order of Dy": "none"}, "volume_above_measured_percent": -0.2}, {"method": "revPBE+D3, among collinear orders", "program": "our DFT code", "values": {"magnetic order of Dy": "none"}, "volume_above_measured_percent": -3.3, "vCPU_hours": 0.022, "longest_run": "Our DFT code, revPBE+D3 relaxation (3 atoms, 7×7×7 k-mesh, 5 steps): 5 s on 4 vCPUs (AMD EPYC)"}, {"method": "rVV10, among collinear orders", "program": "VASP 6.6.1", "values": {"magnetic order of Dy": "none"}, "volume_above_measured_percent": 4.4}, {"method": "vdW-DF-cx, among collinear orders", "program": "VASP 6.6.1", "values": {"magnetic order of Dy": "none"}, "volume_above_measured_percent": -1.9}, {"method": "vdW-DF2, among collinear orders", "program": "VASP 6.6.1", "values": {"magnetic order of Dy": "none"}, "volume_above_measured_percent": 11.0}, {"method": "vdW-DF3-opt2, among collinear orders", "program": "VASP 6.6.1", "values": {"magnetic order of Dy": "none"}, "volume_above_measured_percent": -0.4}], "meta-GGAs": [{"method": "LAK, among collinear orders", "program": "VASP 6.6.1", "values": {"magnetic order of Dy": "none"}, "volume_above_measured_percent": 4.7}, {"method": "MS2, among collinear orders", "program": "VASP 6.6.1", "values": {"magnetic order of Dy": "none"}, "volume_above_measured_percent": -2.4}, {"method": "revTPSS, among collinear orders", "program": "VASP 6.6.1", "values": {"magnetic order of Dy": "none"}, "volume_above_measured_percent": -1.2}, {"method": "r²SCAN+D3, among collinear orders", "program": "our DFT code", "values": {"magnetic order of Dy": "none"}, "volume_above_measured_percent": -1.7, "vCPU_hours": 0.038, "longest_run": "Our DFT code, r²SCAN+D3 single point (3 atoms, 864 k-points): 6 s on 4 vCPUs (Intel Xeon)"}, {"method": "r²SCAN+D4, among collinear orders", "program": "our DFT code", "values": {"magnetic order of Dy": "none"}, "volume_above_measured_percent": -0.9, "vCPU_hours": 0.031, "longest_run": "Our DFT code, r²SCAN+D4 single point (3 atoms, 864 k-points): 6 s on 4 vCPUs (Intel Xeon)"}, {"method": "r²SCAN+rVV10, among collinear orders", "program": "our DFT code", "values": {"magnetic order of Dy": "none"}, "volume_above_measured_percent": -1.2}, {"method": "r²SCAN, among collinear orders", "program": "our DFT code", "values": {"magnetic order of Dy": "none"}, "volume_above_measured_percent": 0.0}, {"method": "r²SCAN, among collinear orders", "program": "VASP 6.6.1", "values": {"magnetic order of Dy": "none"}, "volume_above_measured_percent": 0.2}], "functionals with a Hubbard U": [{"method": "PBE+U, among collinear orders", "program": "our DFT code", "values": {"magnetic order of Dy": "none"}, "volume_above_measured_percent": 3.2, "vCPU_hours": 0.068, "longest_run": "Our DFT code, PBE+U relaxation (3 atoms, 15×15×15 k-mesh, 4 steps): 17 s on 4 vCPUs (AMD EPYC)"}], "hybrid functionals": [{"method": "B3LYP, among a few collinear orders from r²SCAN's search", "program": "our DFT code", "values": {"magnetic order of Dy": "none"}, "volume_above_measured_percent": 4.4, "vCPU_hours": 0.66, "longest_run": "Our DFT code, B3LYP relaxation (3 atoms, 5×5×5 k-mesh, 4 steps): 88 s on 16 vCPUs (Intel Xeon)"}, {"method": "HSE06+D3, among a few collinear orders from r²SCAN's search", "program": "our DFT code", "values": {"magnetic order of Dy": "none"}, "volume_above_measured_percent": -5.5, "vCPU_hours": 0.64, "longest_run": "Our DFT code, HSE06+D3 relaxation (3 atoms, 5×5×5 k-mesh, 5 steps): 82 s on 16 vCPUs (Intel Xeon)"}, {"method": "HSE06, among a few collinear orders from r²SCAN's search", "program": "our DFT code", "values": {"magnetic order of Dy": "none"}, "volume_above_measured_percent": -0.2}, {"method": "HSEsol, among a few collinear orders from r²SCAN's search", "program": "our DFT code", "values": {"magnetic order of Dy": "none"}, "volume_above_measured_percent": -3.3, "vCPU_hours": 0.48, "longest_run": "Our DFT code, HSEsol relaxation (3 atoms, 5×5×5 k-mesh, 5 steps): 47 s on 16 vCPUs (Intel Xeon)"}, {"method": "PBE0, among a few collinear orders from r²SCAN's search", "program": "our DFT code", "values": {"magnetic order of Dy": "none"}, "volume_above_measured_percent": -0.3, "vCPU_hours": 0.51, "longest_run": "Our DFT code, PBE0 relaxation (3 atoms, 5×5×5 k-mesh, 4 steps): 41 s on 16 vCPUs (Intel Xeon)"}, {"method": "r²SCAN0, among a few collinear orders from r²SCAN's search", "program": "our DFT code", "values": {"magnetic order of Dy": "none"}, "volume_above_measured_percent": -1.2, "vCPU_hours": 0.51, "longest_run": "Our DFT code, r²SCAN0 relaxation (3 atoms, 5×5×5 k-mesh, 4 steps): 36 s on 16 vCPUs (Intel Xeon)"}, {"method": "r²SCANh, among a few collinear orders from r²SCAN's search", "program": "our DFT code", "values": {"magnetic order of Dy": "none"}, "volume_above_measured_percent": -0.6, "vCPU_hours": 0.94, "longest_run": "Our DFT code, r²SCANh single point (3 atoms, 5×5×5 k-mesh, spin-polarised): 63 s on 16 vCPUs (Intel Xeon)"}]}, "without_a_value": [{"methods": ["r²SCAN in ABINIT"], "why": "Our set-up doesn't run it."}, {"methods": ["SCAN in VASP"], "why": "Our set-up doesn't run it."}, {"methods": ["r²SCAN-L in VASP"], "why": "Our set-up doesn't run it."}, {"methods": ["OFR2 in VASP"], "why": "Our set-up doesn't run it."}]}